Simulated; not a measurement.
{"formula": "V2O5", "space_group": "Pmmn", "property": "cell", "units": {"volume": "Å³ per atom", "a": "Å", "b": "Å", "c": "Å"}, "notes": ["The measured volume is a single paper's, mostly at room temperature, and other papers' can differ from it by 1 or 2%.", "A calculated cell leaves out zero-point and thermal expansion, unless its method names them.", "The starting structure is a measured one from the Crystallography Open Database, with 14 atoms in the primitive cell.", "The ground states with a U are in PBE+U (U = 2.4 eV on V).", "A method without structure_from relaxed the crystal itself. Its time sums all of its runs on this crystal, with any search of magnetic orders. A method with structure_from starts from that ground state, whose runs its time leaves out, and so does one with relaxed_again_from, which then relaxes the crystal by its own method. Runs on elements and free atoms, which many crystals share, are mostly left out too. Machines differ, so like runs' times can differ severalfold. K-points are counted before symmetry."], "measured": [{"quantity": "volume", "value": 12.8, "conditions": "at 292 K", "source": "Enjalbert and Galy, Acta Crystallographica C, 1986; COD 2020756"}, {"quantity": "a", "value": 3.564, "conditions": "at 292 K", "source": "Enjalbert and Galy, Acta Crystallographica C, 1986; COD 2020756"}, {"quantity": "b", "value": 11.512, "conditions": "at 292 K", "source": "Enjalbert and Galy, Acta Crystallographica C, 1986; COD 2020756"}, {"quantity": "c", "value": 4.368, "conditions": "at 292 K", "source": "Enjalbert and Galy, Acta Crystallographica C, 1986; COD 2020756"}], "calculated": {"the local density approximation": [{"method": "LDA", "program": "our DFT code", "values": {"volume": 11.62, "a": 3.519, "b": 11.6, "c": 3.985}, "minus_measured": {"volume": -1.18, "a": -0.045, "b": 0.088, "c": -0.383}, "volume_above_measured_percent": -9.2, "vCPU_hours": 0.11, "longest_run": "Our DFT code, LDA relaxation (14 atoms, 60 k-points, 9 steps): 27 s on 4 vCPUs (Intel Xeon)"}], "GGAs": [{"method": "AM05", "program": "VASP 6.6.1", "values": {"volume": 14.18, "a": 3.543, "b": 11.389, "c": 4.92}, "minus_measured": {"volume": 1.38, "a": -0.021, "b": -0.123, "c": 0.552}, "volume_above_measured_percent": 10.8}, {"method": "BLYP", "program": "our DFT code", "caution": "Some of these results are doubtful; see the notes after them.", "values": {"volume": 16.49, "a": 3.597, "b": 11.529, "c": 5.567}, "minus_measured": {"volume": 3.69, "a": 0.033, "b": 0.017, "c": 1.199}, "volume_above_measured_percent": 28.8, "vCPU_hours": 0.16, "longest_run": "Our DFT code, BLYP relaxation (14 atoms, 60 k-points, 13 steps): 48 s on 4 vCPUs (Intel Xeon)", "notes_on_the_results": {"notes": ["Its relaxation moved far from the starting structure, so its bonding may differ from the real crystal's.", "Its layers, chains or molecules are all but unbound in this functional, so its volume probably depends on where the relaxation stopped."]}}, {"method": "PBE", "program": "VASP 6.6.1", "values": {"volume": 14.41, "a": 3.567, "b": 11.511, "c": 4.914}, "minus_measured": {"volume": 1.61, "a": 0.003, "b": -0.001, "c": 0.546}, "volume_above_measured_percent": 12.6}, {"method": "PBE", "program": "our DFT code", "values": {"volume": 14.37, "a": 3.566, "b": 11.506, "c": 4.902}, "minus_measured": {"volume": 1.57, "a": 0.002, "b": -0.006, "c": 0.534}, "volume_above_measured_percent": 12.2, "vCPU_hours": 0.13, "longest_run": "Our DFT code, PBE relaxation (14 atoms, 60 k-points, 9 steps): 20 s on 4 vCPUs (AMD EPYC)"}, {"method": "PBEsol", "program": "our DFT code", "values": {"volume": 12.71, "a": 3.538, "b": 11.511, "c": 4.369}, "minus_measured": {"volume": -0.09, "a": -0.026, "b": -0.001, "c": 0.001}, "volume_above_measured_percent": -0.7, "vCPU_hours": 0.13, "longest_run": "Our DFT code, PBEsol relaxation (14 atoms, 60 k-points, 10 steps): 32 s on 4 vCPUs (Intel Xeon)"}, {"method": "PBEsol", "program": "VASP 6.6.1", "values": {"volume": 12.73, "a": 3.539, "b": 11.515, "c": 4.373}, "minus_measured": {"volume": -0.07, "a": -0.025, "b": 0.003, "c": 0.005}, "volume_above_measured_percent": -0.6}, {"method": "revPBE", "program": "our DFT code", "caution": "Some of these results are doubtful; see the notes after them.", "values": {"volume": 19.8}, "minus_measured": {"volume": 7.0}, "volume_above_measured_percent": 54.7, "vCPU_hours": 0.17, "longest_run": "Our DFT code, revPBE relaxation (14 atoms, 60 k-points, 16 steps): 63 s on 4 vCPUs (Intel Xeon)", "notes_on_the_results": {"notes": ["Its relaxation moved far from the starting structure, so its bonding may differ from the real crystal's.", "Its layers, chains or molecules are all but unbound in this functional, so its volume probably depends on where the relaxation stopped."]}}, {"method": "RPBE", "program": "our DFT code", "caution": "Some of these results are doubtful; see the notes after them.", "values": {"volume": 17.76, "a": 3.601, "b": 11.503, "c": 6.002}, "minus_measured": {"volume": 4.96, "a": 0.037, "b": -0.009, "c": 1.634}, "volume_above_measured_percent": 38.7, "vCPU_hours": 0.15, "longest_run": "Our DFT code, RPBE relaxation (14 atoms, 60 k-points, 12 steps): 45 s on 4 vCPUs (Intel Xeon)", "notes_on_the_results": {"notes": ["Its relaxation moved far from the starting structure, so its bonding may differ from the real crystal's.", "Its layers, chains or molecules are all but unbound in this functional, so its volume probably depends on where the relaxation stopped."]}}], "GGAs with dispersion forces": [{"method": "BEEF-vdW", "program": "VASP 6.6.1", "values": {"volume": 14.4, "a": 3.562, "b": 11.612, "c": 4.874}, "minus_measured": {"volume": 1.6, "a": -0.002, "b": 0.1, "c": 0.506}, "volume_above_measured_percent": 12.5}, {"method": "optB86b-vdW", "program": "VASP 6.6.1", "values": {"volume": 12.7, "a": 3.545, "b": 11.618, "c": 4.317}, "minus_measured": {"volume": -0.1, "a": -0.019, "b": 0.106, "c": -0.051}, "volume_above_measured_percent": -0.8}, {"method": "optB88-vdW", "program": "VASP 6.6.1", "values": {"volume": 12.79, "a": 3.55, "b": 11.659, "c": 4.327}, "minus_measured": {"volume": -0.01, "a": -0.014, "b": 0.147, "c": -0.041}, "volume_above_measured_percent": -0.1}, {"method": "PBE+D3", "program": "our DFT code", "values": {"volume": 12.94, "a": 3.545, "b": 11.592, "c": 4.406}, "minus_measured": {"volume": 0.14, "a": -0.019, "b": 0.08, "c": 0.038}, "volume_above_measured_percent": 1.1, "vCPU_hours": 0.13, "longest_run": "Our DFT code, PBE+D3 single point with band energies (14 atoms, 60 k-points, bands at 85 k-points): 26 s on 4 vCPUs (Intel Xeon)"}, {"method": "rev-vdW-DF2", "program": "VASP 6.6.1", "values": {"volume": 12.8, "a": 3.546, "b": 11.617, "c": 4.35}, "minus_measured": {"volume": 0.0, "a": -0.018, "b": 0.105, "c": -0.018}, "volume_above_measured_percent": 0.0}, {"method": "revPBE+D3", "program": "our DFT code", "values": {"volume": 12.98, "a": 3.545, "b": 11.613, "c": 4.416}, "minus_measured": {"volume": 0.18, "a": -0.019, "b": 0.101, "c": 0.048}, "volume_above_measured_percent": 1.4, "vCPU_hours": 0.11, "longest_run": "Our DFT code, revPBE+D3 relaxation (14 atoms, 60 k-points, 9 steps): 27 s on 4 vCPUs (Intel Xeon)"}, {"method": "rVV10", "program": "VASP 6.6.1", "values": {"volume": 12.88, "a": 3.568, "b": 11.764, "c": 4.295}, "minus_measured": {"volume": 0.08, "a": 0.004, "b": 0.252, "c": -0.073}, "volume_above_measured_percent": 0.6}, {"method": "vdW-DF-cx", "program": "VASP 6.6.1", "values": {"volume": 12.7, "a": 3.542, "b": 11.572, "c": 4.339}, "minus_measured": {"volume": -0.1, "a": -0.022, "b": 0.06, "c": -0.029}, "volume_above_measured_percent": -0.8}, {"method": "vdW-DF2", "program": "VASP 6.6.1", "values": {"volume": 13.79, "a": 3.59, "b": 11.826, "c": 4.547}, "minus_measured": {"volume": 0.99, "a": 0.026, "b": 0.314, "c": 0.179}, "volume_above_measured_percent": 7.7}, {"method": "vdW-DF3-opt2", "program": "VASP 6.6.1", "values": {"volume": 12.6, "a": 3.544, "b": 11.631, "c": 4.28}, "minus_measured": {"volume": -0.2, "a": -0.02, "b": 0.119, "c": -0.088}, "volume_above_measured_percent": -1.6}], "meta-GGAs": [{"method": "LAK", "program": "VASP 6.6.1", "values": {"volume": 12.83, "a": 3.558, "b": 11.583, "c": 4.359}, "minus_measured": {"volume": 0.03, "a": -0.006, "b": 0.071, "c": -0.009}, "volume_above_measured_percent": 0.2}, {"method": "MS2", "program": "VASP 6.6.1", "values": {"volume": 12.84, "a": 3.547, "b": 11.496, "c": 4.409}, "minus_measured": {"volume": 0.04, "a": -0.017, "b": -0.016, "c": 0.041}, "volume_above_measured_percent": 0.3}, {"method": "revTPSS", "program": "VASP 6.6.1", "values": {"volume": 13.01, "a": 3.571, "b": 11.567, "c": 4.412}, "minus_measured": {"volume": 0.21, "a": 0.007, "b": 0.055, "c": 0.044}, "volume_above_measured_percent": 1.7}, {"method": "r²SCAN", "program": "our DFT code", "values": {"volume": 12.74, "a": 3.541, "b": 11.52, "c": 4.374}, "minus_measured": {"volume": -0.06, "a": -0.023, "b": 0.008, "c": 0.006}, "volume_above_measured_percent": -0.4, "vCPU_hours": 0.1, "longest_run": "Our DFT code, r²SCAN relaxation (14 atoms, 60 k-points, 10 steps): 11 s on 4 vCPUs (AMD EPYC)"}, {"method": "r²SCAN", "program": "VASP 6.6.1", "values": {"volume": 12.71, "a": 3.541, "b": 11.523, "c": 4.362}, "minus_measured": {"volume": -0.09, "a": -0.023, "b": 0.011, "c": -0.006}, "volume_above_measured_percent": -0.7}, {"method": "r²SCAN", "program": "ABINIT 10.8.3", "values": {"volume": 12.69, "a": 3.549, "b": 11.578, "c": 4.325}, "minus_measured": {"volume": -0.11, "a": -0.015, "b": 0.066, "c": -0.043}, "volume_above_measured_percent": -0.8}, {"method": "r²SCAN+D3", "program": "our DFT code", "values": {"volume": 12.44, "a": 3.535, "b": 11.539, "c": 4.27}, "minus_measured": {"volume": -0.36, "a": -0.029, "b": 0.027, "c": -0.098}, "volume_above_measured_percent": -2.8, "vCPU_hours": 0.15, "longest_run": "Our DFT code, r²SCAN+D3 relaxation (14 atoms, 60 k-points, 10 steps): 32 s on 4 vCPUs (Intel Xeon)"}, {"method": "r²SCAN+D4", "program": "our DFT code", "values": {"volume": 12.47, "a": 3.535, "b": 11.542, "c": 4.278}, "minus_measured": {"volume": -0.33, "a": -0.029, "b": 0.03, "c": -0.09}, "volume_above_measured_percent": -2.6, "vCPU_hours": 0.14, "longest_run": "Our DFT code, r²SCAN+D4 relaxation (14 atoms, 60 k-points, 10 steps): 32 s on 4 vCPUs (Intel Xeon)"}, {"method": "r²SCAN+rVV10", "program": "our DFT code", "values": {"volume": 12.33, "a": 3.535, "b": 11.564, "c": 4.222}, "minus_measured": {"volume": -0.47, "a": -0.029, "b": 0.052, "c": -0.146}, "volume_above_measured_percent": -3.7, "vCPU_hours": 0.14, "longest_run": "Our DFT code, r²SCAN+rVV10 single point (14 atoms, 60 k-points, spin-polarised): 15 s on 4 vCPUs (Intel Xeon)"}, {"method": "SCAN", "program": "VASP 6.6.1", "values": {"volume": 12.53, "a": 3.538, "b": 11.522, "c": 4.303}, "minus_measured": {"volume": -0.27, "a": -0.026, "b": 0.01, "c": -0.065}, "volume_above_measured_percent": -2.1}], "functionals with a Hubbard U": [{"method": "PBE+U", "program": "our DFT code", "values": {"volume": 14.46, "a": 3.589, "b": 11.455, "c": 4.924}, "minus_measured": {"volume": 1.66, "a": 0.025, "b": -0.057, "c": 0.556}, "volume_above_measured_percent": 12.9, "vCPU_hours": 0.15, "longest_run": "Our DFT code, PBE+U relaxation (14 atoms, 60 k-points, 8 steps): 22 s on 4 vCPUs (AMD EPYC)"}], "hybrid functionals": [{"method": "B3LYP", "program": "our DFT code", "values": {"volume": 14.65, "a": 3.569, "b": 11.388, "c": 5.048}, "minus_measured": {"volume": 1.85, "a": 0.005, "b": -0.124, "c": 0.68}, "volume_above_measured_percent": 14.5, "vCPU_hours": 0.93, "longest_run": "Our DFT code, B3LYP relaxation (14 atoms, 36 k-points, 13 steps): 1.8 min on 16 vCPUs (Intel Xeon)"}, {"method": "HSE06", "program": "our DFT code", "values": {"volume": 13.82, "a": 3.547, "b": 11.306, "c": 4.824}, "minus_measured": {"volume": 1.02, "a": -0.017, "b": -0.206, "c": 0.456}, "volume_above_measured_percent": 8.0, "vCPU_hours": 0.79, "longest_run": "Our DFT code, HSE06 relaxation (14 atoms, 36 k-points, 9 steps): 99 s on 16 vCPUs (Intel Xeon)"}, {"method": "HSE06+D3", "program": "our DFT code", "values": {"volume": 12.47, "a": 3.524, "b": 11.381, "c": 4.353}, "minus_measured": {"volume": -0.33, "a": -0.04, "b": -0.131, "c": -0.015}, "volume_above_measured_percent": -2.6, "vCPU_hours": 0.56, "longest_run": "Our DFT code, HSE06+D3 relaxation (14 atoms, 36 k-points, 7 steps): 43 s on 16 vCPUs (Intel Xeon)"}, {"method": "HSEsol", "program": "our DFT code", "values": {"volume": 12.66, "a": 3.524, "b": 11.309, "c": 4.449}, "minus_measured": {"volume": -0.14, "a": -0.04, "b": -0.203, "c": 0.081}, "volume_above_measured_percent": -1.1, "vCPU_hours": 2.1, "longest_run": "Our DFT code, HSEsol relaxation (14 atoms, 36 k-points, 9 steps): 6.8 min on 16 vCPUs (Intel Xeon)"}, {"method": "PBE0", "program": "our DFT code", "values": {"volume": 13.78, "a": 3.547, "b": 11.306, "c": 4.812}, "minus_measured": {"volume": 0.98, "a": -0.017, "b": -0.206, "c": 0.444}, "volume_above_measured_percent": 7.7, "vCPU_hours": 0.64, "longest_run": "Our DFT code, PBE0 single point with band energies (14 atoms, 64 k-points, bands at 1 k-point): 52 s on 16 vCPUs (Intel Xeon)"}, {"method": "r²SCAN0", "program": "our DFT code", "values": {"volume": 12.67, "a": 3.529, "b": 11.34, "c": 4.431}, "minus_measured": {"volume": -0.13, "a": -0.035, "b": -0.172, "c": 0.063}, "volume_above_measured_percent": -1.1, "vCPU_hours": 2.1, "longest_run": "Our DFT code, r²SCAN0 relaxation (14 atoms, 36 k-points, 7 steps): 6.9 min on 16 vCPUs (Intel Xeon)"}, {"method": "r²SCANh", "program": "our DFT code", "values": {"volume": 12.72, "a": 3.536, "b": 11.439, "c": 4.403}, "minus_measured": {"volume": -0.08, "a": -0.028, "b": -0.073, "c": 0.035}, "volume_above_measured_percent": -0.6, "vCPU_hours": 0.45, "longest_run": "Our DFT code, r²SCANh relaxation (14 atoms, 36 k-points, 7 steps): 41 s on 16 vCPUs (Intel Xeon)"}]}, "without_a_value": [{"methods": ["r²SCAN-L in VASP"], "why": "Our set-up doesn't run it."}, {"methods": ["OFR2 in VASP"], "why": "Our set-up doesn't run it."}]}